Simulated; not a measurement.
{"formula": "CsBi3Se5", "space_group": "Pnma", "property": "cell", "units": {"volume": "Å³ per atom", "a": "Å", "b": "Å", "c": "Å"}, "notes": ["The measured volume is a single paper's, mostly at room temperature, and other papers' can differ from it by 1 or 2%.", "A calculated cell leaves out zero-point and thermal expansion, unless its method names them.", "The starting structure is a measured one from the Crystallography Open Database, with 36 atoms in the primitive cell.", "A method without structure_from relaxed the crystal itself. Its time sums all of its runs on this crystal, with any search of magnetic orders. A method with structure_from starts from that ground state, whose runs its time leaves out, and so does one with relaxed_again_from, which then relaxes the crystal by its own method. Runs on elements and free atoms, which many crystals share, are mostly left out too. Machines differ, so like runs' times can differ severalfold. K-points are counted before symmetry."], "measured": [{"quantity": "volume", "value": 32.86, "conditions": "at an unlisted temperature", "source": "Kim et al., Chemical Communications, 2006; COD 7100873"}, {"quantity": "a", "value": 22.74, "conditions": "at an unlisted temperature", "source": "Kim et al., Chemical Communications, 2006; COD 7100873"}, {"quantity": "b", "value": 4.171, "conditions": "at an unlisted temperature", "source": "Kim et al., Chemical Communications, 2006; COD 7100873"}, {"quantity": "c", "value": 12.472, "conditions": "at an unlisted temperature", "source": "Kim et al., Chemical Communications, 2006; COD 7100873"}], "calculated": {"the local density approximation": [{"method": "LDA", "program": "our DFT code", "values": {"volume": 30.73, "a": 22.061, "b": 4.096, "c": 12.244}, "minus_measured": {"volume": -2.13, "a": -0.679, "b": -0.075, "c": -0.228}, "volume_above_measured_percent": -6.5, "vCPU_hours": 0.92, "longest_run": "Our DFT code, LDA relaxation (36 atoms, 10 k-points, 6 steps): 48 s on 16 vCPUs (Intel Xeon)"}], "GGAs": [{"method": "AM05", "program": "VASP 6.6.1", "values": {"volume": 33.05, "a": 23.003, "b": 4.169, "c": 12.408}, "minus_measured": {"volume": 0.19, "a": 0.263, "b": -0.002, "c": -0.064}, "volume_above_measured_percent": 0.6}, {"method": "BLYP", "program": "our DFT code", "values": {"volume": 37.07, "a": 23.827, "b": 4.34, "c": 12.907}, "minus_measured": {"volume": 4.21, "a": 1.087, "b": 0.169, "c": 0.435}, "volume_above_measured_percent": 12.8, "vCPU_hours": 1.3, "longest_run": "Our DFT code, BLYP single point (36 atoms, 10 k-points, spin-polarised): 78 s on 4 vCPUs (AMD EPYC)"}, {"method": "PBE", "program": "VASP 6.6.1", "values": {"volume": 34.28, "a": 23.229, "b": 4.225, "c": 12.575}, "minus_measured": {"volume": 1.42, "a": 0.489, "b": 0.054, "c": 0.103}, "volume_above_measured_percent": 4.3}, {"method": "PBE", "program": "our DFT code", "values": {"volume": 34.31, "a": 23.232, "b": 4.225, "c": 12.584}, "minus_measured": {"volume": 1.45, "a": 0.492, "b": 0.054, "c": 0.112}, "volume_above_measured_percent": 4.4, "vCPU_hours": 0.8, "longest_run": "Our DFT code, PBE single point (36 atoms, 10 k-points, spin-polarised): 75 s on 4 vCPUs (AMD EPYC)"}, {"method": "PBEsol", "program": "our DFT code", "values": {"volume": 32.08, "a": 22.572, "b": 4.14, "c": 12.358}, "minus_measured": {"volume": -0.78, "a": -0.168, "b": -0.031, "c": -0.114}, "volume_above_measured_percent": -2.4, "vCPU_hours": 1.3, "longest_run": "Our DFT code, PBEsol single point with band energies (36 atoms, 10 k-points, bands at 50 k-points): 82 s on 16 vCPUs (Intel Xeon)"}, {"method": "PBEsol", "program": "VASP 6.6.1", "values": {"volume": 32.1, "a": 22.58, "b": 4.142, "c": 12.355}, "minus_measured": {"volume": -0.76, "a": -0.16, "b": -0.029, "c": -0.117}, "volume_above_measured_percent": -2.3}, {"method": "revPBE", "program": "our DFT code", "values": {"volume": 35.88, "a": 23.789, "b": 4.273, "c": 12.707}, "minus_measured": {"volume": 3.02, "a": 1.049, "b": 0.102, "c": 0.235}, "volume_above_measured_percent": 9.2, "vCPU_hours": 1.1, "longest_run": "Our DFT code, revPBE single point (36 atoms, 10 k-points, spin-polarised): 83 s on 4 vCPUs (AMD EPYC)"}, {"method": "RPBE", "program": "our DFT code", "values": {"volume": 36.37, "a": 23.932, "b": 4.289, "c": 12.754}, "minus_measured": {"volume": 3.51, "a": 1.192, "b": 0.118, "c": 0.282}, "volume_above_measured_percent": 10.7, "vCPU_hours": 1.3, "longest_run": "Our DFT code, RPBE single point (36 atoms, 10 k-points, spin-polarised): 78 s on 4 vCPUs (AMD EPYC)"}], "GGAs with dispersion forces": [{"method": "BEEF-vdW", "program": "VASP 6.6.1", "values": {"volume": 35.03, "a": 23.33, "b": 4.255, "c": 12.705}, "minus_measured": {"volume": 2.17, "a": 0.59, "b": 0.084, "c": 0.233}, "volume_above_measured_percent": 6.6}, {"method": "optB86b-vdW", "program": "VASP 6.6.1", "values": {"volume": 32.47, "a": 22.55, "b": 4.162, "c": 12.455}, "minus_measured": {"volume": -0.39, "a": -0.19, "b": -0.009, "c": -0.017}, "volume_above_measured_percent": -1.2}, {"method": "optB88-vdW", "program": "VASP 6.6.1", "values": {"volume": 33.07, "a": 22.64, "b": 4.193, "c": 12.54}, "minus_measured": {"volume": 0.21, "a": -0.1, "b": 0.022, "c": 0.068}, "volume_above_measured_percent": 0.6}, {"method": "PBE+D3", "program": "our DFT code", "values": {"volume": 32.17, "a": 22.529, "b": 4.145, "c": 12.404}, "minus_measured": {"volume": -0.69, "a": -0.211, "b": -0.026, "c": -0.068}, "volume_above_measured_percent": -2.1, "vCPU_hours": 0.88, "longest_run": "Our DFT code, PBE+D3 single point (36 atoms, 10 k-points, spin-polarised): 75 s on 4 vCPUs (AMD EPYC)"}, {"method": "rev-vdW-DF2", "program": "VASP 6.6.1", "values": {"volume": 32.62, "a": 22.577, "b": 4.171, "c": 12.473}, "minus_measured": {"volume": -0.24, "a": -0.163, "b": 0.0, "c": 0.001}, "volume_above_measured_percent": -0.7}, {"method": "revPBE+D3", "program": "our DFT code", "values": {"volume": 31.79, "a": 22.498, "b": 4.118, "c": 12.355}, "minus_measured": {"volume": -1.07, "a": -0.242, "b": -0.053, "c": -0.117}, "volume_above_measured_percent": -3.2, "vCPU_hours": 0.92, "longest_run": "Our DFT code, revPBE+D3 single point (36 atoms, 10 k-points, spin-polarised): 82 s on 4 vCPUs (AMD EPYC)"}, {"method": "rVV10", "program": "VASP 6.6.1", "values": {"volume": 33.55, "a": 22.61, "b": 4.228, "c": 12.637}, "minus_measured": {"volume": 0.69, "a": -0.13, "b": 0.057, "c": 0.165}, "volume_above_measured_percent": 2.1}, {"method": "vdW-DF-cx", "program": "VASP 6.6.1", "values": {"volume": 32.08, "a": 22.517, "b": 4.14, "c": 12.388}, "minus_measured": {"volume": -0.78, "a": -0.223, "b": -0.031, "c": -0.084}, "volume_above_measured_percent": -2.4}, {"method": "vdW-DF2", "program": "VASP 6.6.1", "values": {"volume": 36.45, "a": 23.287, "b": 4.344, "c": 12.969}, "minus_measured": {"volume": 3.59, "a": 0.547, "b": 0.173, "c": 0.497}, "volume_above_measured_percent": 10.9}, {"method": "vdW-DF3-opt2", "program": "VASP 6.6.1", "values": {"volume": 32.38, "a": 22.496, "b": 4.162, "c": 12.45}, "minus_measured": {"volume": -0.48, "a": -0.244, "b": -0.009, "c": -0.022}, "volume_above_measured_percent": -1.5}], "meta-GGAs": [{"method": "LAK", "program": "VASP 6.6.1", "values": {"volume": 35.0, "a": 23.064, "b": 4.271, "c": 12.791}, "minus_measured": {"volume": 2.14, "a": 0.324, "b": 0.1, "c": 0.319}, "volume_above_measured_percent": 6.5}, {"method": "MS2", "program": "VASP 6.6.1", "values": {"volume": 32.9, "a": 22.977, "b": 4.158, "c": 12.396}, "minus_measured": {"volume": 0.04, "a": 0.237, "b": -0.013, "c": -0.076}, "volume_above_measured_percent": 0.1}, {"method": "revTPSS", "program": "VASP 6.6.1", "values": {"volume": 33.22, "a": 23.077, "b": 4.168, "c": 12.433}, "minus_measured": {"volume": 0.36, "a": 0.337, "b": -0.003, "c": -0.039}, "volume_above_measured_percent": 1.1}, {"method": "r²SCAN", "program": "our DFT code", "values": {"volume": 33.35, "a": 22.953, "b": 4.184, "c": 12.502}, "minus_measured": {"volume": 0.49, "a": 0.213, "b": 0.013, "c": 0.03}, "volume_above_measured_percent": 1.5, "vCPU_hours": 1.7, "longest_run": "Our DFT code, r²SCAN single point with band energies (36 atoms, 10 k-points, bands at 50 k-points): 96 s on 16 vCPUs (AMD EPYC)"}, {"method": "r²SCAN", "program": "VASP 6.6.1", "values": {"volume": 33.35, "a": 22.979, "b": 4.183, "c": 12.488}, "minus_measured": {"volume": 0.49, "a": 0.239, "b": 0.012, "c": 0.016}, "volume_above_measured_percent": 1.5}, {"method": "r²SCAN+D3", "program": "our DFT code", "values": {"volume": 32.41, "a": 22.625, "b": 4.151, "c": 12.422}, "minus_measured": {"volume": -0.45, "a": -0.115, "b": -0.02, "c": -0.05}, "volume_above_measured_percent": -1.4, "vCPU_hours": 1.5, "longest_run": "Our DFT code, r²SCAN+D3 single point with band energies (36 atoms, 10 k-points, bands at 50 k-points): 99 s on 16 vCPUs (Intel Xeon)"}, {"method": "r²SCAN+D4", "program": "our DFT code", "values": {"volume": 32.72, "a": 22.744, "b": 4.161, "c": 12.444}, "minus_measured": {"volume": -0.14, "a": 0.004, "b": -0.01, "c": -0.028}, "volume_above_measured_percent": -0.4, "vCPU_hours": 1.1, "longest_run": "Our DFT code, r²SCAN+D4 single point with band energies (36 atoms, 10 k-points, bands at 42 k-points): 55 s on 16 vCPUs (Intel Xeon)"}, {"method": "r²SCAN+rVV10", "program": "our DFT code", "values": {"volume": 32.32, "a": 22.584, "b": 4.148, "c": 12.421}, "minus_measured": {"volume": -0.54, "a": -0.156, "b": -0.023, "c": -0.051}, "volume_above_measured_percent": -1.6, "vCPU_hours": 1.0, "H100_GPU_hours": 0.001, "longest_run": "Our DFT code, r²SCAN+rVV10 single point (36 atoms, 42 k-points): 2.2 min on 4 vCPUs (Intel Xeon Platinum 8259CL)"}, {"method": "r²SCAN-L", "program": "VASP 6.6.1", "values": {"volume": 33.31, "a": 22.896, "b": 4.188, "c": 12.506}, "minus_measured": {"volume": 0.45, "a": 0.156, "b": 0.017, "c": 0.034}, "volume_above_measured_percent": 1.4}, {"method": "SCAN", "program": "VASP 6.6.1", "values": {"volume": 33.04, "a": 22.872, "b": 4.17, "c": 12.468}, "minus_measured": {"volume": 0.18, "a": 0.132, "b": -0.001, "c": -0.004}, "volume_above_measured_percent": 0.5}], "hybrid functionals": [{"method": "B3LYP", "program": "our DFT code", "values": {"volume": 35.75, "a": 23.558, "b": 4.278, "c": 12.772}, "minus_measured": {"volume": 2.89, "a": 0.818, "b": 0.107, "c": 0.3}, "volume_above_measured_percent": 8.8, "vCPU_hours": 6.4, "longest_run": "Our DFT code, B3LYP relaxation (36 atoms, 10 k-points, 8 steps): 7.5 min on 32 vCPUs (Intel Xeon)"}, {"method": "HSE06", "program": "our DFT code", "values": {"volume": 33.44, "a": 23.085, "b": 4.179, "c": 12.477}, "minus_measured": {"volume": 0.58, "a": 0.345, "b": 0.008, "c": 0.005}, "volume_above_measured_percent": 1.8, "vCPU_hours": 5.0, "longest_run": "Our DFT code, HSE06 relaxation (36 atoms, 10 k-points, 7 steps): 3.2 min on 32 vCPUs (AMD EPYC)"}, {"method": "HSE06", "program": "VASP 6.6.1", "values": {"volume": 33.38, "a": 23.117, "b": 4.176, "c": 12.449}, "minus_measured": {"volume": 0.52, "a": 0.377, "b": 0.005, "c": -0.023}, "volume_above_measured_percent": 1.6}, {"method": "HSE06+D3", "program": "our DFT code", "values": {"volume": 30.76, "a": 22.132, "b": 4.082, "c": 12.256}, "minus_measured": {"volume": -2.1, "a": -0.608, "b": -0.089, "c": -0.216}, "volume_above_measured_percent": -6.4, "vCPU_hours": 4.0, "longest_run": "Our DFT code, HSE06+D3 relaxation (36 atoms, 10 k-points, 8 steps): 2.8 min on 32 vCPUs (AMD EPYC)"}, {"method": "HSEsol", "program": "our DFT code", "values": {"volume": 31.98, "a": 22.648, "b": 4.124, "c": 12.324}, "minus_measured": {"volume": -0.88, "a": -0.092, "b": -0.047, "c": -0.148}, "volume_above_measured_percent": -2.7, "vCPU_hours": 36, "longest_run": "Our DFT code, HSEsol relaxation (36 atoms, 10 k-points, 6 steps): 52 min on 32 vCPUs (AMD EPYC)"}, {"method": "PBE0", "program": "our DFT code", "values": {"volume": 33.41, "a": 23.064, "b": 4.178, "c": 12.481}, "minus_measured": {"volume": 0.55, "a": 0.324, "b": 0.007, "c": 0.009}, "volume_above_measured_percent": 1.7, "vCPU_hours": 4.7, "longest_run": "Our DFT code, PBE0 relaxation (36 atoms, 10 k-points, 7 steps): 3.7 min on 32 vCPUs (AMD EPYC)"}, {"method": "r²SCAN0", "program": "our DFT code", "values": {"volume": 32.97, "a": 22.907, "b": 4.161, "c": 12.453}, "minus_measured": {"volume": 0.11, "a": 0.167, "b": -0.01, "c": -0.019}, "volume_above_measured_percent": 0.3, "vCPU_hours": 7.3, "longest_run": "Our DFT code, r²SCAN0 relaxation (36 atoms, 10 k-points, 6 steps): 9.2 min on 32 vCPUs (AMD EPYC)"}, {"method": "r²SCANh", "program": "our DFT code", "values": {"volume": 33.18, "a": 22.937, "b": 4.174, "c": 12.478}, "minus_measured": {"volume": 0.32, "a": 0.197, "b": 0.003, "c": 0.006}, "volume_above_measured_percent": 1.0, "vCPU_hours": 5.2, "longest_run": "Our DFT code, r²SCANh relaxation (36 atoms, 10 k-points, 6 steps): 4.2 min on 32 vCPUs (AMD EPYC)"}]}, "without_a_value": [{"methods": ["r²SCAN in ABINIT"], "why": "It gave no result. Our own script stopped ABINIT's run of band energies, because its log had been silent for 30 minutes. But ABINIT logs only the first k-point of such a run, so it was probably still working. That is listed as an error, though the stop was ours."}, {"methods": ["OFR2 in VASP"], "why": "Our set-up doesn't run it."}]}